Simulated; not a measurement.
{"formula": "YbAs", "space_group": "Fm-3m", "property": "cell", "units": {"volume": "Å³ per atom", "a": "Å"}, "notes": ["The measured volume is a single paper's, mostly at room temperature, and other papers' can differ from it by 1 or 2%.", "A calculated cell leaves out zero-point and thermal expansion, unless its method names them.", "The starting structure is a measured one from the Crystallography Open Database, with 2 atoms in the primitive cell.", "Each ground state has the lowest of a few collinear magnetic orders, which needn't be the real crystal's.", "A method without structure_from relaxed the crystal itself. Its time sums all of its runs on this crystal, with any search of magnetic orders. A method with structure_from starts from that ground state, whose runs its time leaves out, and so does one with relaxed_again_from, which then relaxes the crystal by its own method. Runs on elements and free atoms, which many crystals share, are mostly left out too. Machines differ, so like runs' times can differ severalfold. K-points are counted before symmetry."], "measured": [{"quantity": "volume", "value": 23.12, "conditions": "at an unlisted temperature", "source": "Wyckoff, Crystal Structures, volume 1, 1963; COD 9008770"}, {"quantity": "a", "value": 5.698, "conditions": "at an unlisted temperature", "source": "Wyckoff, Crystal Structures, volume 1, 1963; COD 9008770"}], "calculated": {"the local density approximation": [{"method": "LDA", "program": "our DFT code", "values": {"volume": 22.22, "a": 5.623}, "minus_measured": {"volume": -0.9, "a": -0.075}, "volume_above_measured_percent": -3.9, "magnetic_order": "none", "vCPU_hours": 0.081, "longest_run": "Our DFT code, LDA single point (4 atoms, 864 k-points, spin-polarised, light settings): 26 s on 4 vCPUs (AMD EPYC)"}], "GGAs": [{"method": "AM05", "program": "VASP 6.6.1", "values": {"volume": 23.17, "a": 5.702}, "minus_measured": {"volume": 0.05, "a": 0.004}, "volume_above_measured_percent": 0.2, "magnetic_order": "none"}, {"method": "BLYP", "program": "our DFT code", "values": {"volume": 26.0, "a": 5.925}, "minus_measured": {"volume": 2.88, "a": 0.227}, "volume_above_measured_percent": 12.4, "magnetic_order": "none", "vCPU_hours": 0.054, "longest_run": "Our DFT code, BLYP relaxation (2 atoms, 16×16×16 k-mesh, 4 steps): 9 s on 4 vCPUs (AMD EPYC)"}, {"method": "PBE", "program": "VASP 6.6.1", "values": {"volume": 24.51, "a": 5.809}, "minus_measured": {"volume": 1.39, "a": 0.111}, "volume_above_measured_percent": 6.0, "magnetic_order": "none"}, {"method": "PBE", "program": "our DFT code", "values": {"volume": 24.46, "a": 5.806}, "minus_measured": {"volume": 1.34, "a": 0.108}, "volume_above_measured_percent": 5.8, "magnetic_order": "none", "vCPU_hours": 0.076, "longest_run": "Our DFT code, PBE relaxation (2 atoms, 12×12×12 k-mesh, 5 steps): 19 s on 4 vCPUs (Intel Xeon)"}, {"method": "PBEsol", "program": "our DFT code", "notes": ["PBEsol puts Yb's filled 4f levels too high, which narrows the gap of a compound of divalent Yb or closes it, and its volume can be 10% too small."], "values": {"volume": 23.11, "a": 5.697}, "minus_measured": {"volume": -0.01, "a": -0.001}, "volume_above_measured_percent": -0.1, "magnetic_order": "none", "vCPU_hours": 0.094, "longest_run": "Our DFT code, PBEsol single point (4 atoms, 864 k-points, spin-polarised, light settings): 33 s on 4 vCPUs (AMD EPYC)"}, {"method": "PBEsol", "program": "VASP 6.6.1", "values": {"volume": 23.1, "a": 5.696}, "minus_measured": {"volume": -0.02, "a": -0.002}, "volume_above_measured_percent": -0.1, "magnetic_order": "none"}, {"method": "revPBE", "program": "our DFT code", "values": {"volume": 25.19, "a": 5.863}, "minus_measured": {"volume": 2.07, "a": 0.165}, "volume_above_measured_percent": 8.9, "magnetic_order": "none", "vCPU_hours": 0.049, "longest_run": "Our DFT code, revPBE relaxation (2 atoms, 16×16×16 k-mesh, 3 steps): 8 s on 4 vCPUs (AMD EPYC)"}, {"method": "RPBE", "program": "our DFT code", "values": {"volume": 25.47, "a": 5.884}, "minus_measured": {"volume": 2.35, "a": 0.186}, "volume_above_measured_percent": 10.1, "magnetic_order": "none", "vCPU_hours": 0.048, "longest_run": "Our DFT code, RPBE relaxation (2 atoms, 12×12×12 k-mesh, 5 steps): 7 s on 4 vCPUs (AMD EPYC)"}], "GGAs with dispersion forces": [{"method": "BEEF-vdW", "program": "VASP 6.6.1", "values": {"volume": 25.37, "a": 5.877}, "minus_measured": {"volume": 2.25, "a": 0.179}, "volume_above_measured_percent": 9.7, "magnetic_order": "none"}, {"method": "optB86b-vdW", "program": "VASP 6.6.1", "values": {"volume": 23.73, "a": 5.747}, "minus_measured": {"volume": 0.61, "a": 0.049}, "volume_above_measured_percent": 2.6, "magnetic_order": "none"}, {"method": "optB88-vdW", "program": "VASP 6.6.1", "values": {"volume": 24.24, "a": 5.788}, "minus_measured": {"volume": 1.12, "a": 0.09}, "volume_above_measured_percent": 4.8, "magnetic_order": "none"}, {"method": "PBE+D3", "program": "our DFT code", "values": {"volume": 23.3, "a": 5.713}, "minus_measured": {"volume": 0.18, "a": 0.015}, "volume_above_measured_percent": 0.8, "magnetic_order": "none", "vCPU_hours": 0.18, "longest_run": "Our DFT code, PBE+D3 single point (4 atoms, 864 k-points, spin-polarised, light settings): 1.7 min on 4 vCPUs (Intel Xeon)"}, {"method": "rev-vdW-DF2", "program": "VASP 6.6.1", "values": {"volume": 23.88, "a": 5.759}, "minus_measured": {"volume": 0.76, "a": 0.061}, "volume_above_measured_percent": 3.3, "magnetic_order": "none"}, {"method": "revPBE+D3", "program": "our DFT code", "values": {"volume": 22.96, "a": 5.684}, "minus_measured": {"volume": -0.16, "a": -0.014}, "volume_above_measured_percent": -0.7, "magnetic_order": "none", "vCPU_hours": 0.091, "longest_run": "Our DFT code, revPBE+D3 single point (4 atoms, 864 k-points, spin-polarised, light settings): 25 s on 4 vCPUs (AMD EPYC)"}, {"method": "rVV10", "program": "VASP 6.6.1", "values": {"volume": 24.76, "a": 5.83}, "minus_measured": {"volume": 1.64, "a": 0.132}, "volume_above_measured_percent": 7.1, "magnetic_order": "none"}, {"method": "vdW-DF-cx", "program": "VASP 6.6.1", "values": {"volume": 23.35, "a": 5.716}, "minus_measured": {"volume": 0.23, "a": 0.018}, "volume_above_measured_percent": 1.0, "magnetic_order": "none"}, {"method": "vdW-DF2", "program": "VASP 6.6.1", "values": {"volume": 26.81, "a": 5.986}, "minus_measured": {"volume": 3.69, "a": 0.288}, "volume_above_measured_percent": 15.9, "magnetic_order": "none"}, {"method": "vdW-DF3-opt2", "program": "VASP 6.6.1", "values": {"volume": 23.75, "a": 5.749}, "minus_measured": {"volume": 0.63, "a": 0.051}, "volume_above_measured_percent": 2.7, "magnetic_order": "none"}], "meta-GGAs": [{"method": "OFR2", "program": "VASP 6.6.1", "values": {"volume": 23.3, "a": 5.712}, "minus_measured": {"volume": 0.18, "a": 0.014}, "volume_above_measured_percent": 0.8, "magnetic_order": "none"}, {"method": "revTPSS", "program": "VASP 6.6.1", "values": {"volume": 23.43, "a": 5.723}, "minus_measured": {"volume": 0.31, "a": 0.025}, "volume_above_measured_percent": 1.3, "magnetic_order": "none"}, {"method": "r²SCAN", "program": "our DFT code", "values": {"volume": 24.09, "a": 5.777}, "minus_measured": {"volume": 0.97, "a": 0.079}, "volume_above_measured_percent": 4.2, "magnetic_order": "antiferromagnetic", "vCPU_hours": 1.1, "longest_run": "Our DFT code, r²SCAN single point with density of states (4 atoms, 1,372 k-points, spin-polarised): 4.0 min on 4 vCPUs (AMD EPYC)"}, {"method": "r²SCAN", "program": "VASP 6.6.1", "values": {"volume": 24.09, "a": 5.776}, "minus_measured": {"volume": 0.97, "a": 0.078}, "volume_above_measured_percent": 4.2, "magnetic_order": "antiferromagnetic"}, {"method": "r²SCAN+D3", "program": "our DFT code", "values": {"volume": 23.61, "a": 5.737}, "minus_measured": {"volume": 0.49, "a": 0.039}, "volume_above_measured_percent": 2.1, "magnetic_order": "antiferromagnetic", "vCPU_hours": 1.0, "longest_run": "Our DFT code, r²SCAN+D3 relaxation (4 atoms, 2,048 k-points, spin-polarised, 4 steps): 2.0 min on 16 vCPUs (AMD EPYC)"}, {"method": "r²SCAN+D4", "program": "our DFT code", "values": {"volume": 23.83, "a": 5.755}, "minus_measured": {"volume": 0.71, "a": 0.057}, "volume_above_measured_percent": 3.1, "magnetic_order": "antiferromagnetic", "vCPU_hours": 1.6, "longest_run": "Our DFT code, r²SCAN+D4 single point with band energies (4 atoms, 2,048 k-points, bands at 205 k-points, spin-polarised): 2.3 min on 16 vCPUs (AMD EPYC)"}, {"method": "r²SCAN+rVV10", "program": "our DFT code", "values": {"volume": 23.71, "a": 5.746}, "minus_measured": {"volume": 0.59, "a": 0.048}, "volume_above_measured_percent": 2.5, "magnetic_order": "antiferromagnetic", "vCPU_hours": 0.91, "longest_run": "Our DFT code, r²SCAN+rVV10 single point (4 atoms, 864 k-points, spin-polarised, light settings): 68 s on 4 vCPUs (AMD EPYC)"}, {"method": "r²SCAN-L", "program": "VASP 6.6.1", "values": {"volume": 24.35, "a": 5.797}, "minus_measured": {"volume": 1.23, "a": 0.099}, "volume_above_measured_percent": 5.3, "magnetic_order": "none"}, {"method": "SCAN", "program": "VASP 6.6.1", "values": {"volume": 23.64, "a": 5.74}, "minus_measured": {"volume": 0.52, "a": 0.042}, "volume_above_measured_percent": 2.2, "magnetic_order": "none"}], "hybrid functionals": [{"method": "B3LYP", "program": "our DFT code", "values": {"volume": 26.47, "a": 5.961}, "minus_measured": {"volume": 3.35, "a": 0.263}, "volume_above_measured_percent": 14.5, "magnetic_order": "ferromagnetic, too faint to trust", "vCPU_hours": 13, "longest_run": "Our DFT code, B3LYP relaxation (4 atoms, 512 k-points, spin-polarised, 5 steps): 17 min on 16 vCPUs (AMD EPYC)"}, {"method": "HSE06", "program": "our DFT code", "values": {"volume": 24.31, "a": 5.794}, "minus_measured": {"volume": 1.19, "a": 0.096}, "volume_above_measured_percent": 5.1, "magnetic_order": "ferromagnetic", "vCPU_hours": 11, "longest_run": "Our DFT code, HSE06 relaxation (4 atoms, 512 k-points, spin-polarised, 4 steps): 16 min on 16 vCPUs (AMD EPYC)"}, {"method": "HSE06+D3", "program": "our DFT code", "values": {"volume": 22.9, "a": 5.68}, "minus_measured": {"volume": -0.22, "a": -0.018}, "volume_above_measured_percent": -1.0, "magnetic_order": "ferromagnetic", "vCPU_hours": 13, "longest_run": "Our DFT code, HSE06+D3 relaxation (4 atoms, 512 k-points, spin-polarised, 5 steps): 25 min on 16 vCPUs (AMD EPYC)"}, {"method": "HSEsol", "program": "our DFT code", "values": {"volume": 23.5, "a": 5.729}, "minus_measured": {"volume": 0.38, "a": 0.031}, "volume_above_measured_percent": 1.6, "magnetic_order": "ferromagnetic", "vCPU_hours": 24, "longest_run": "Our DFT code, HSEsol single point (4 atoms, 512 k-points, spin-polarised): 47 min on 16 vCPUs (AMD EPYC)"}, {"method": "PBE0", "program": "our DFT code", "values": {"volume": 25.37, "a": 5.877}, "minus_measured": {"volume": 2.25, "a": 0.179}, "volume_above_measured_percent": 9.7, "magnetic_order": "none", "vCPU_hours": 7.0, "longest_run": "Our DFT code, PBE0 single point (4 atoms, 512 k-points, spin-polarised): 7.3 min on 16 vCPUs (AMD EPYC)"}, {"method": "r²SCAN0", "program": "our DFT code", "values": {"volume": 24.85, "a": 5.836}, "minus_measured": {"volume": 1.73, "a": 0.138}, "volume_above_measured_percent": 7.5, "magnetic_order": "antiferromagnetic, undecided", "vCPU_hours": 16, "longest_run": "Our DFT code, r²SCAN0 relaxation (4 atoms, 512 k-points, spin-polarised, 5 steps): 28 min on 16 vCPUs (AMD EPYC)"}, {"method": "r²SCANh", "program": "our DFT code", "values": {"volume": 24.39, "a": 5.8}, "minus_measured": {"volume": 1.27, "a": 0.102}, "volume_above_measured_percent": 5.5, "magnetic_order": "antiferromagnetic, undecided", "vCPU_hours": 8.8, "longest_run": "Our DFT code, r²SCANh relaxation (4 atoms, 512 k-points, spin-polarised, 4 steps): 15 min on 16 vCPUs (AMD EPYC)"}]}, "without_a_value": [{"methods": ["LAK in VASP", "MS2 in VASP"], "why": "It gave no result. The electrons settled in another state when the bands were calculated."}]}